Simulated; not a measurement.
{"formula": "YFeO3", "space_group": "Pnma", "property": "cell", "units": {"volume": "Å³ per atom", "a": "Å", "b": "Å", "c": "Å"}, "notes": ["The measured volume is a single paper's, mostly at room temperature, and other papers' can differ from it by 1 or 2%.", "A calculated cell leaves out zero-point and thermal expansion, unless its method names them.", "The starting structure is a measured one from the Crystallography Open Database, with 20 atoms in the primitive cell.", "The ground states with a U are in r²SCAN+U (U = 2.5 eV on Fe) and PBE+U (U = 3.5 eV on Fe).", "Each ground state has the lowest of a few collinear magnetic orders, which needn't be the real crystal's.", "A method without structure_from relaxed the crystal itself. Its time sums all of its runs on this crystal, with any search of magnetic orders. A method with structure_from starts from that ground state, whose runs its time leaves out, and so does one with relaxed_again_from, which then relaxes the crystal by its own method. Runs on elements and free atoms, which many crystals share, are mostly left out too. Machines differ, so like runs' times can differ severalfold. K-points are counted before symmetry."], "measured": [{"quantity": "volume", "value": 11.19, "conditions": "at an unlisted temperature", "source": "Acta Crystallographica B, 1995; COD 2101386"}, {"quantity": "a", "value": 5.588, "conditions": "at an unlisted temperature", "source": "Acta Crystallographica B, 1995; COD 2101386"}, {"quantity": "b", "value": 7.595, "conditions": "at an unlisted temperature", "source": "Acta Crystallographica B, 1995; COD 2101386"}, {"quantity": "c", "value": 5.274, "conditions": "at an unlisted temperature", "source": "Acta Crystallographica B, 1995; COD 2101386"}], "calculated": {"the local density approximation": [{"method": "LDA", "program": "our DFT code", "notes": ["The ground state's runs didn't search the filling of the open d or f shell, so a state of lower energy, perhaps with a gap, may have been missed."], "values": {"volume": 9.81, "a": 5.427, "b": 7.227, "c": 5.002}, "minus_measured": {"volume": -1.38, "a": -0.161, "b": -0.368, "c": -0.272}, "volume_above_measured_percent": -12.4, "magnetic_order": "ferromagnetic", "vCPU_hours": 14, "longest_run": "Our DFT code, LDA single point (80 atoms, 128 k-points, spin-polarised): 12 min on 16 vCPUs (Intel Xeon)"}], "GGAs": [{"method": "BLYP", "program": "our DFT code", "values": {"volume": 11.8, "a": 5.704, "b": 7.741, "c": 5.344}, "minus_measured": {"volume": 0.61, "a": 0.116, "b": 0.146, "c": 0.07}, "volume_above_measured_percent": 5.4, "magnetic_order": "antiferromagnetic", "vCPU_hours": 8.4, "longest_run": "Our DFT code, BLYP relaxation (40 atoms, 80 k-points, spin-polarised, 12 steps): 6.1 min on 16 vCPUs (AMD EPYC)"}, {"method": "PBE", "program": "VASP 6.6.1", "values": {"volume": 11.42, "a": 5.652, "b": 7.645, "c": 5.287}, "minus_measured": {"volume": 0.23, "a": 0.064, "b": 0.05, "c": 0.013}, "volume_above_measured_percent": 2.1, "magnetic_order": "antiferromagnetic"}, {"method": "PBE", "program": "our DFT code", "values": {"volume": 11.42, "a": 5.653, "b": 7.644, "c": 5.285}, "minus_measured": {"volume": 0.23, "a": 0.065, "b": 0.049, "c": 0.011}, "volume_above_measured_percent": 2.0, "magnetic_order": "antiferromagnetic", "vCPU_hours": 4.5, "longest_run": "Our DFT code, PBE relaxation (20 atoms, 180 k-points, spin-polarised, 9 steps): 3.0 min on 16 vCPUs (Intel Xeon)"}, {"method": "PBEsol", "program": "our DFT code", "values": {"volume": 10.96, "a": 5.601, "b": 7.512, "c": 5.21}, "minus_measured": {"volume": -0.23, "a": 0.013, "b": -0.083, "c": -0.064}, "volume_above_measured_percent": -2.1, "magnetic_order": "antiferromagnetic", "vCPU_hours": 22, "longest_run": "Our DFT code, PBEsol relaxation (80 atoms, 48 k-points, spin-polarised, 10 steps): 17 min on 16 vCPUs (AMD EPYC)"}, {"method": "PBEsol", "program": "VASP 6.6.1", "values": {"volume": 11.0, "a": 5.61, "b": 7.516, "c": 5.22}, "minus_measured": {"volume": -0.19, "a": 0.022, "b": -0.079, "c": -0.054}, "volume_above_measured_percent": -1.7, "magnetic_order": "antiferromagnetic"}, {"method": "revPBE", "program": "our DFT code", "values": {"volume": 11.67, "a": 5.678, "b": 7.721, "c": 5.324}, "minus_measured": {"volume": 0.48, "a": 0.09, "b": 0.126, "c": 0.05}, "volume_above_measured_percent": 4.3, "magnetic_order": "antiferromagnetic", "vCPU_hours": 6.8, "longest_run": "Our DFT code, revPBE relaxation (20 atoms, 180 k-points, spin-polarised, 15 steps): 6.1 min on 16 vCPUs (Intel Xeon)"}, {"method": "RPBE", "program": "our DFT code", "values": {"volume": 11.76, "a": 5.688, "b": 7.75, "c": 5.337}, "minus_measured": {"volume": 0.57, "a": 0.1, "b": 0.155, "c": 0.063}, "volume_above_measured_percent": 5.1, "magnetic_order": "antiferromagnetic", "vCPU_hours": 4.1, "longest_run": "Our DFT code, RPBE relaxation (40 atoms, 100 k-points, spin-polarised, 11 steps): 4.1 min on 16 vCPUs (AMD EPYC)"}], "GGAs with dispersion forces": [{"method": "BEEF-vdW", "program": "VASP 6.6.1", "values": {"volume": 11.59, "a": 5.667, "b": 7.7, "c": 5.313}, "minus_measured": {"volume": 0.4, "a": 0.079, "b": 0.105, "c": 0.039}, "volume_above_measured_percent": 3.6, "magnetic_order": "antiferromagnetic"}, {"method": "optB86b-vdW", "program": "VASP 6.6.1", "values": {"volume": 11.1, "a": 5.618, "b": 7.547, "c": 5.236}, "minus_measured": {"volume": -0.09, "a": 0.03, "b": -0.048, "c": -0.038}, "volume_above_measured_percent": -0.8, "magnetic_order": "antiferromagnetic"}, {"method": "PBE+D3", "program": "our DFT code", "values": {"volume": 11.21, "a": 5.629, "b": 7.585, "c": 5.252}, "minus_measured": {"volume": 0.02, "a": 0.041, "b": -0.01, "c": -0.022}, "volume_above_measured_percent": 0.2, "magnetic_order": "antiferromagnetic", "vCPU_hours": 6.5, "longest_run": "Our DFT code, PBE+D3 relaxation (20 atoms, 200 k-points, spin-polarised, 10 steps): 5.0 min on 16 vCPUs (AMD EPYC)"}, {"method": "rev-vdW-DF2", "program": "VASP 6.6.1", "values": {"volume": 11.19, "a": 5.631, "b": 7.57, "c": 5.252}, "minus_measured": {"volume": 0.0, "a": 0.043, "b": -0.025, "c": -0.022}, "volume_above_measured_percent": 0.0, "magnetic_order": "antiferromagnetic"}, {"method": "revPBE+D3", "program": "our DFT code", "values": {"volume": 11.26, "a": 5.631, "b": 7.604, "c": 5.26}, "minus_measured": {"volume": 0.07, "a": 0.043, "b": 0.009, "c": -0.014}, "volume_above_measured_percent": 0.6, "magnetic_order": "antiferromagnetic", "vCPU_hours": 5.4, "longest_run": "Our DFT code, revPBE+D3 relaxation (20 atoms, 180 k-points, spin-polarised, 12 steps): 4.7 min on 16 vCPUs (Intel Xeon)"}, {"method": "rVV10", "program": "VASP 6.6.1", "values": {"volume": 11.54, "a": 5.685, "b": 7.65, "c": 5.308}, "minus_measured": {"volume": 0.35, "a": 0.097, "b": 0.055, "c": 0.034}, "volume_above_measured_percent": 3.1, "magnetic_order": "antiferromagnetic"}, {"method": "vdW-DF-cx", "program": "VASP 6.6.1", "values": {"volume": 11.06, "a": 5.619, "b": 7.53, "c": 5.228}, "minus_measured": {"volume": -0.13, "a": 0.031, "b": -0.065, "c": -0.046}, "volume_above_measured_percent": -1.2, "magnetic_order": "antiferromagnetic"}, {"method": "vdW-DF2", "program": "VASP 6.6.1", "values": {"volume": 12.03, "a": 5.75, "b": 7.776, "c": 5.381}, "minus_measured": {"volume": 0.84, "a": 0.162, "b": 0.181, "c": 0.107}, "volume_above_measured_percent": 7.5, "magnetic_order": "antiferromagnetic"}, {"method": "vdW-DF3-opt2", "program": "VASP 6.6.1", "values": {"volume": 11.15, "a": 5.625, "b": 7.556, "c": 5.245}, "minus_measured": {"volume": -0.04, "a": 0.037, "b": -0.039, "c": -0.029}, "volume_above_measured_percent": -0.4, "magnetic_order": "antiferromagnetic"}], "meta-GGAs": [{"method": "LAK", "program": "VASP 6.6.1", "values": {"volume": 11.53, "a": 5.65, "b": 7.671, "c": 5.322}, "minus_measured": {"volume": 0.34, "a": 0.062, "b": 0.076, "c": 0.048}, "volume_above_measured_percent": 3.0, "magnetic_order": "antiferromagnetic"}, {"method": "revTPSS", "program": "VASP 6.6.1", "values": {"volume": 11.23, "a": 5.633, "b": 7.583, "c": 5.256}, "minus_measured": {"volume": 0.04, "a": 0.045, "b": -0.012, "c": -0.018}, "volume_above_measured_percent": 0.3, "magnetic_order": "antiferromagnetic"}, {"method": "r²SCAN", "program": "our DFT code", "values": {"volume": 11.21, "a": 5.601, "b": 7.6, "c": 5.269}, "minus_measured": {"volume": 0.02, "a": 0.013, "b": 0.005, "c": -0.005}, "volume_above_measured_percent": 0.2, "magnetic_order": "antiferromagnetic", "vCPU_hours": 2.8, "longest_run": "Our DFT code, r²SCAN single point with band energies (20 atoms, 180 k-points, bands at 102 k-points, spin-polarised): 69 s on 16 vCPUs (Intel Xeon)"}, {"method": "r²SCAN", "program": "VASP 6.6.1", "values": {"volume": 11.21, "a": 5.601, "b": 7.599, "c": 5.269}, "minus_measured": {"volume": 0.02, "a": 0.013, "b": 0.004, "c": -0.005}, "volume_above_measured_percent": 0.2, "magnetic_order": "antiferromagnetic"}, {"method": "r²SCAN", "program": "ABINIT 10.8.3", "values": {"volume": 11.22, "a": 5.601, "b": 7.602, "c": 5.269}, "minus_measured": {"volume": 0.03, "a": 0.013, "b": 0.007, "c": -0.005}, "volume_above_measured_percent": 0.2, "magnetic_order": "antiferromagnetic"}, {"method": "r²SCAN+D3", "program": "our DFT code", "values": {"volume": 11.13, "a": 5.59, "b": 7.577, "c": 5.254}, "minus_measured": {"volume": -0.06, "a": 0.002, "b": -0.018, "c": -0.02}, "volume_above_measured_percent": -0.6, "magnetic_order": "antiferromagnetic", "vCPU_hours": 2.4, "longest_run": "Our DFT code, r²SCAN+D3 relaxation (20 atoms, 90 k-points, spin-polarised, 7 steps): 46 s on 16 vCPUs (AMD EPYC)"}, {"method": "r²SCAN+D4", "program": "our DFT code", "values": {"volume": 11.14, "a": 5.591, "b": 7.583, "c": 5.258}, "minus_measured": {"volume": -0.05, "a": 0.003, "b": -0.012, "c": -0.016}, "volume_above_measured_percent": -0.4, "magnetic_order": "antiferromagnetic", "vCPU_hours": 2.5, "longest_run": "Our DFT code, r²SCAN+D4 single point (40 atoms, 36 k-points, spin-polarised, light settings): 46 s on 16 vCPUs (AMD EPYC)"}, {"method": "r²SCAN+rVV10", "program": "our DFT code", "values": {"volume": 11.12, "a": 5.591, "b": 7.574, "c": 5.253}, "minus_measured": {"volume": -0.07, "a": 0.003, "b": -0.021, "c": -0.021}, "volume_above_measured_percent": -0.6, "magnetic_order": "antiferromagnetic", "vCPU_hours": 3.0, "longest_run": "Our DFT code, r²SCAN+rVV10 relaxation (20 atoms, 54 k-points, spin-polarised, 8 steps): 2.0 min on 16 vCPUs (Intel Xeon)"}], "functionals with a Hubbard U": [{"method": "PBE+U", "program": "our DFT code", "values": {"volume": 11.58, "a": 5.645, "b": 7.71, "c": 5.321}, "minus_measured": {"volume": 0.39, "a": 0.057, "b": 0.115, "c": 0.047}, "volume_above_measured_percent": 3.5, "magnetic_order": "antiferromagnetic", "vCPU_hours": 2.5, "longest_run": "Our DFT code, PBE+U relaxation (20 atoms, 36 k-points, spin-polarised, 11 steps): 6.7 min on 4 vCPUs (AMD EPYC)"}, {"method": "r²SCAN+U", "program": "our DFT code", "values": {"volume": 11.29, "a": 5.601, "b": 7.629, "c": 5.285}, "minus_measured": {"volume": 0.1, "a": 0.013, "b": 0.034, "c": 0.011}, "volume_above_measured_percent": 0.9, "magnetic_order": "antiferromagnetic", "vCPU_hours": 2.8, "longest_run": "Our DFT code, r²SCAN+U single point (20 atoms, 54 k-points, spin-polarised): 3.4 min on 4 vCPUs (AMD EPYC)"}], "hybrid functionals": [{"method": "B3LYP", "program": "our DFT code", "values": {"volume": 11.51, "a": 5.629, "b": 7.686, "c": 5.319}, "minus_measured": {"volume": 0.32, "a": 0.041, "b": 0.091, "c": 0.045}, "volume_above_measured_percent": 2.8, "magnetic_order": "antiferromagnetic", "vCPU_hours": 9.0, "longest_run": "Our DFT code, B3LYP relaxation (20 atoms, 24 k-points, spin-polarised, 6 steps): 8.8 min on 16 vCPUs (AMD EPYC)"}, {"method": "HSE06", "program": "our DFT code", "values": {"volume": 11.2, "a": 5.582, "b": 7.609, "c": 5.273}, "minus_measured": {"volume": 0.01, "a": -0.006, "b": 0.014, "c": -0.001}, "volume_above_measured_percent": 0.1, "magnetic_order": "antiferromagnetic", "vCPU_hours": 9.2, "longest_run": "Our DFT code, HSE06 relaxation (20 atoms, 24 k-points, spin-polarised, 5 steps): 7.7 min on 16 vCPUs (Intel Xeon)"}, {"method": "HSE06+D3", "program": "our DFT code", "values": {"volume": 10.98, "a": 5.555, "b": 7.547, "c": 5.236}, "minus_measured": {"volume": -0.21, "a": -0.033, "b": -0.048, "c": -0.038}, "volume_above_measured_percent": -1.9, "magnetic_order": "antiferromagnetic", "vCPU_hours": 9.1, "longest_run": "Our DFT code, HSE06+D3 relaxation (20 atoms, 24 k-points, spin-polarised, 5 steps): 5.8 min on 16 vCPUs (Intel Xeon)"}, {"method": "HSEsol", "program": "our DFT code", "values": {"volume": 10.93, "a": 5.545, "b": 7.537, "c": 5.23}, "minus_measured": {"volume": -0.26, "a": -0.043, "b": -0.058, "c": -0.044}, "volume_above_measured_percent": -2.4, "magnetic_order": "antiferromagnetic", "vCPU_hours": 9.4, "longest_run": "Our DFT code, HSEsol relaxation (20 atoms, 24 k-points, spin-polarised, 5 steps): 7.4 min on 16 vCPUs (Intel Xeon)"}, {"method": "PBE0", "program": "our DFT code", "values": {"volume": 11.2, "a": 5.582, "b": 7.607, "c": 5.274}, "minus_measured": {"volume": 0.01, "a": -0.006, "b": 0.012, "c": 0.0}, "volume_above_measured_percent": 0.0, "magnetic_order": "antiferromagnetic", "vCPU_hours": 8.4, "longest_run": "Our DFT code, PBE0 relaxation (20 atoms, 24 k-points, spin-polarised, 5 steps): 8.6 min on 16 vCPUs (AMD EPYC)"}, {"method": "r²SCAN0", "program": "our DFT code", "values": {"volume": 11.09, "a": 5.561, "b": 7.579, "c": 5.26}, "minus_measured": {"volume": -0.1, "a": -0.027, "b": -0.016, "c": -0.014}, "volume_above_measured_percent": -1.0, "magnetic_order": "antiferromagnetic", "vCPU_hours": 8.4, "longest_run": "Our DFT code, r²SCAN0 relaxation (20 atoms, 24 k-points, spin-polarised, 5 steps): 5.0 min on 16 vCPUs (AMD EPYC)"}, {"method": "r²SCANh", "program": "our DFT code", "values": {"volume": 11.16, "a": 5.585, "b": 7.591, "c": 5.266}, "minus_measured": {"volume": -0.03, "a": -0.003, "b": -0.004, "c": -0.008}, "volume_above_measured_percent": -0.2, "magnetic_order": "antiferromagnetic", "vCPU_hours": 7.9, "longest_run": "Our DFT code, r²SCANh relaxation (20 atoms, 24 k-points, spin-polarised, 4 steps): 6.5 min on 16 vCPUs (AMD EPYC)"}]}, "without_a_value": [{"methods": ["AM05 in VASP"], "why": "Our set-up doesn't run it."}, {"methods": ["optB88-vdW in VASP"], "why": "Our set-up doesn't run it."}, {"methods": ["SCAN in VASP"], "why": "Our set-up doesn't run it."}, {"methods": ["r²SCAN-L in VASP"], "why": "Our set-up doesn't run it."}, {"methods": ["OFR2 in VASP"], "why": "Our set-up doesn't run it."}]}